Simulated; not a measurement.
{"formula": "KNO3", "space_group": "Pnma", "property": "cell", "units": {"volume": "Å³ per atom", "a": "Å", "b": "Å", "c": "Å"}, "notes": ["The measured volume is a single paper's, mostly at room temperature, and other papers' can differ from it by 1 or 2%.", "A calculated cell leaves out zero-point and thermal expansion, unless its method names them.", "The starting structure is a measured one from the Crystallography Open Database, with 20 atoms in the primitive cell.", "A method without structure_from relaxed the crystal itself. Its time sums all of its runs on this crystal, with any search of magnetic orders. A method with structure_from starts from that ground state, whose runs its time leaves out, and so does one with relaxed_again_from, which then relaxes the crystal by its own method. Runs on elements and free atoms, which many crystals share, are mostly left out too. Machines differ, so like runs' times can differ severalfold. K-points are counted before symmetry."], "measured": [{"quantity": "volume", "value": 15.96, "conditions": "at 298 K", "source": "Nimmo and Lucas, Journal of Physics C Solid State Physics, 1973; COD 9012754"}, {"quantity": "a", "value": 6.431, "conditions": "at 298 K", "source": "Nimmo and Lucas, Journal of Physics C Solid State Physics, 1973; COD 9012754"}, {"quantity": "b", "value": 5.414, "conditions": "at 298 K", "source": "Nimmo and Lucas, Journal of Physics C Solid State Physics, 1973; COD 9012754"}, {"quantity": "c", "value": 9.166, "conditions": "at 298 K", "source": "Nimmo and Lucas, Journal of Physics C Solid State Physics, 1973; COD 9012754"}], "calculated": {"the local density approximation": [{"method": "LDA", "program": "dft", "values": {"volume": 13.96, "a": 5.915, "b": 5.272, "c": 8.953}, "minus_measured": {"volume": -2.0, "a": -0.516, "b": -0.142, "c": -0.213}, "volume_above_measured_percent": -12.5, "vCPU_hours": 0.04, "longest_run": "LDA relaxation (20 atoms, 36 k-points, 8 steps): 9 s on 4 vCPUs (AMD EPYC)"}], "GGAs": [{"method": "BLYP", "program": "dft", "values": {"volume": 17.63, "a": 6.79, "b": 5.541, "c": 9.371}, "minus_measured": {"volume": 1.67, "a": 0.359, "b": 0.127, "c": 0.205}, "volume_above_measured_percent": 10.5, "vCPU_hours": 0.076, "longest_run": "BLYP relaxation (20 atoms, 36 k-points, 8 steps): 10 s on 4 vCPUs (AMD EPYC)"}, {"method": "PBE", "program": "dft", "values": {"volume": 17.01, "a": 6.659, "b": 5.497, "c": 9.292}, "minus_measured": {"volume": 1.05, "a": 0.228, "b": 0.083, "c": 0.126}, "volume_above_measured_percent": 6.6, "vCPU_hours": 0.076, "longest_run": "PBE relaxation (20 atoms, 36 k-points, 8 steps): 10 s on 4 vCPUs (AMD EPYC)"}, {"method": "PBEsol", "program": "dft", "values": {"volume": 15.75, "a": 6.366, "b": 5.405, "c": 9.156}, "minus_measured": {"volume": -0.21, "a": -0.065, "b": -0.009, "c": -0.01}, "volume_above_measured_percent": -1.3, "vCPU_hours": 0.076, "longest_run": "PBEsol single point with band energies (20 atoms, 36 k-points, bands at 73 k-points): 10 s on 16 vCPUs (Intel Xeon)"}, {"method": "revPBE", "program": "dft", "values": {"volume": 18.89, "a": 7.073, "b": 5.635, "c": 9.482}, "minus_measured": {"volume": 2.93, "a": 0.642, "b": 0.221, "c": 0.316}, "volume_above_measured_percent": 18.4, "vCPU_hours": 0.069, "longest_run": "revPBE relaxation (20 atoms, 36 k-points, 9 steps): 12 s on 4 vCPUs (AMD EPYC)"}, {"method": "RPBE", "program": "dft", "values": {"volume": 19.02, "a": 7.09, "b": 5.646, "c": 9.503}, "minus_measured": {"volume": 3.06, "a": 0.659, "b": 0.232, "c": 0.337}, "volume_above_measured_percent": 19.2, "vCPU_hours": 0.11, "longest_run": "RPBE single point with band energies (20 atoms, 24 k-points, bands at 57 k-points): 16 s on 16 vCPUs (Intel Xeon)"}], "GGAs with dispersion forces": [{"method": "PBE+D3", "program": "dft", "values": {"volume": 16.01, "a": 6.399, "b": 5.448, "c": 9.183}, "minus_measured": {"volume": 0.05, "a": -0.032, "b": 0.034, "c": 0.017}, "volume_above_measured_percent": 0.3, "vCPU_hours": 0.083, "longest_run": "PBE+D3 single point with band energies (20 atoms, 36 k-points, bands at 73 k-points): 11 s on 16 vCPUs (Intel Xeon)"}, {"method": "revPBE+D3", "program": "dft", "values": {"volume": 16.66, "a": 6.486, "b": 5.526, "c": 9.299}, "minus_measured": {"volume": 0.7, "a": 0.055, "b": 0.112, "c": 0.133}, "volume_above_measured_percent": 4.4, "vCPU_hours": 0.068, "longest_run": "revPBE+D3 relaxation (20 atoms, 36 k-points, 8 steps): 10 s on 4 vCPUs (AMD EPYC)"}], "meta-GGAs": [{"method": "r²SCAN", "program": "dft", "values": {"volume": 15.52, "a": 6.226, "b": 5.421, "c": 9.198}, "minus_measured": {"volume": -0.44, "a": -0.205, "b": 0.007, "c": 0.032}, "volume_above_measured_percent": -2.7, "vCPU_hours": 0.079, "longest_run": "r²SCAN single point (20 atoms, 36 k-points, spin-polarised): 9 s on 4 vCPUs (AMD EPYC)"}, {"method": "r²SCAN+D3", "program": "dft", "values": {"volume": 15.13, "a": 6.13, "b": 5.398, "c": 9.147}, "minus_measured": {"volume": -0.83, "a": -0.301, "b": -0.016, "c": -0.019}, "volume_above_measured_percent": -5.2, "vCPU_hours": 0.13, "longest_run": "r²SCAN+D3 single point with band energies (20 atoms, 36 k-points, bands at 73 k-points): 17 s on 16 vCPUs (Intel Xeon)"}, {"method": "r²SCAN+D4", "program": "dft", "values": {"volume": 15.25, "a": 6.166, "b": 5.403, "c": 9.153}, "minus_measured": {"volume": -0.71, "a": -0.265, "b": -0.011, "c": -0.013}, "volume_above_measured_percent": -4.5, "vCPU_hours": 0.14, "longest_run": "r²SCAN+D4 single point with band energies (20 atoms, 36 k-points, bands at 73 k-points): 19 s on 16 vCPUs (Intel Xeon)"}, {"method": "r²SCAN+rVV10", "program": "dft", "values": {"volume": 14.89, "a": 6.051, "b": 5.387, "c": 9.135}, "minus_measured": {"volume": -1.07, "a": -0.38, "b": -0.027, "c": -0.031}, "volume_above_measured_percent": -6.7, "vCPU_hours": 0.22, "longest_run": "r²SCAN+rVV10 relaxation (20 atoms, 36 k-points, 8 steps): 20 s on 16 vCPUs (Intel Xeon)"}], "hybrid functionals": [{"method": "B3LYP", "program": "dft", "values": {"volume": 16.85, "a": 6.64, "b": 5.471, "c": 9.279}, "minus_measured": {"volume": 0.89, "a": 0.209, "b": 0.057, "c": 0.113}, "volume_above_measured_percent": 5.6, "vCPU_hours": 0.41, "longest_run": "B3LYP relaxation (20 atoms, 12 k-points, 7 steps): 34 s on 16 vCPUs (Intel Xeon)"}, {"method": "HSE06", "program": "dft", "values": {"volume": 16.48, "a": 6.568, "b": 5.443, "c": 9.218}, "minus_measured": {"volume": 0.52, "a": 0.137, "b": 0.029, "c": 0.052}, "volume_above_measured_percent": 3.3, "vCPU_hours": 0.27, "longest_run": "HSE06 relaxation (20 atoms, 12 k-points, 8 steps): 29 s on 16 vCPUs (AMD EPYC)"}, {"method": "HSE06+D3", "program": "dft", "values": {"volume": 15.45, "a": 6.308, "b": 5.385, "c": 9.095}, "minus_measured": {"volume": -0.51, "a": -0.123, "b": -0.029, "c": -0.071}, "volume_above_measured_percent": -3.2, "vCPU_hours": 0.54, "longest_run": "HSE06+D3 relaxation (20 atoms, 12 k-points, 7 steps): 48 s on 16 vCPUs (AMD EPYC)"}, {"method": "HSEsol", "program": "dft", "values": {"volume": 15.53, "a": 6.337, "b": 5.376, "c": 9.117}, "minus_measured": {"volume": -0.43, "a": -0.094, "b": -0.038, "c": -0.049}, "volume_above_measured_percent": -2.7, "vCPU_hours": 0.61, "longest_run": "HSEsol relaxation (20 atoms, 12 k-points, 6 steps): 83 s on 16 vCPUs (AMD EPYC)"}, {"method": "PBE0", "program": "dft", "values": {"volume": 16.46, "a": 6.565, "b": 5.443, "c": 9.215}, "minus_measured": {"volume": 0.5, "a": 0.134, "b": 0.029, "c": 0.049}, "volume_above_measured_percent": 3.2, "vCPU_hours": 0.47, "longest_run": "PBE0 relaxation (20 atoms, 12 k-points, 8 steps): 70 s on 16 vCPUs (Intel Xeon)"}, {"method": "r²SCAN0", "program": "dft", "values": {"volume": 15.46, "a": 6.268, "b": 5.392, "c": 9.145}, "minus_measured": {"volume": -0.5, "a": -0.163, "b": -0.022, "c": -0.021}, "volume_above_measured_percent": -3.1, "vCPU_hours": 0.32, "longest_run": "r²SCAN0 relaxation (20 atoms, 12 k-points, 6 steps): 33 s on 16 vCPUs (Intel Xeon)"}, {"method": "r²SCANh", "program": "dft", "values": {"volume": 15.5, "a": 6.243, "b": 5.411, "c": 9.177}, "minus_measured": {"volume": -0.46, "a": -0.188, "b": -0.003, "c": 0.011}, "volume_above_measured_percent": -2.9, "vCPU_hours": 0.21, "longest_run": "r²SCANh relaxation (20 atoms, 12 k-points, 5 steps): 18 s on 16 vCPUs (AMD EPYC)"}]}}